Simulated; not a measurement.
{"formula": "Cs2NaBiCl6", "space_group": "Fm-3m", "property": "cell", "units": {"volume": "Å³ per atom", "a": "Å"}, "notes": ["The measured volume is a single paper's, mostly at room temperature, and other papers' can differ from it by 1 or 2%.", "A calculated cell leaves out zero-point and thermal expansion, unless its method names them.", "The starting structure is a measured one from the Crystallography Open Database, with 10 atoms in the primitive cell.", "A method without structure_from relaxed the crystal itself. Its time sums all of its runs on this crystal, with any search of magnetic orders. A method with structure_from starts from that ground state, whose runs its time leaves out, and so does one with relaxed_again_from, which then relaxes the crystal by its own method. Runs on elements and free atoms, which many crystals share, are mostly left out too. Machines differ, so like runs' times can differ severalfold. K-points are counted before symmetry."], "measured": [{"quantity": "volume", "value": 31.87, "conditions": "at 298 K", "source": "Majher et al., Chemistry of Materials, 2019; COD 4002957"}, {"quantity": "a", "value": 10.843, "conditions": "at 298 K", "source": "Majher et al., Chemistry of Materials, 2019; COD 4002957"}], "calculated": {"the local density approximation": [{"method": "LDA", "program": "our DFT code", "values": {"volume": 29.39, "a": 10.554}, "minus_measured": {"volume": -2.48, "a": -0.289}, "volume_above_measured_percent": -7.8, "vCPU_hours": 0.034, "longest_run": "Our DFT code, LDA relaxation (10 atoms, 3×3×3 k-mesh, 5 steps): 11 s on 4 vCPUs (AMD EPYC)"}], "GGAs": [{"method": "AM05", "program": "VASP 6.6.1", "values": {"volume": 33.15, "a": 10.986}, "minus_measured": {"volume": 1.28, "a": 0.143}, "volume_above_measured_percent": 4.0}, {"method": "BLYP", "program": "our DFT code", "values": {"volume": 35.73, "a": 11.264}, "minus_measured": {"volume": 3.86, "a": 0.421}, "volume_above_measured_percent": 12.1, "vCPU_hours": 0.041, "longest_run": "Our DFT code, BLYP relaxation (10 atoms, 3×3×3 k-mesh, 6 steps): 12 s on 4 vCPUs (AMD EPYC)"}, {"method": "PBE", "program": "VASP 6.6.1", "values": {"volume": 33.8, "a": 11.057}, "minus_measured": {"volume": 1.93, "a": 0.214}, "volume_above_measured_percent": 6.1}, {"method": "PBE", "program": "our DFT code", "values": {"volume": 33.79, "a": 11.057}, "minus_measured": {"volume": 1.92, "a": 0.214}, "volume_above_measured_percent": 6.0, "vCPU_hours": 0.036, "longest_run": "Our DFT code, PBE relaxation (10 atoms, 3×3×3 k-mesh, 5 steps): 11 s on 4 vCPUs (AMD EPYC)"}, {"method": "PBEsol", "program": "our DFT code", "values": {"volume": 31.57, "a": 10.809}, "minus_measured": {"volume": -0.3, "a": -0.034}, "volume_above_measured_percent": -0.9, "vCPU_hours": 0.029, "longest_run": "Our DFT code, PBEsol single point (10 atoms, 3×3×3 k-mesh, spin-polarised): 7 s on 4 vCPUs (AMD EPYC)"}, {"method": "PBEsol", "program": "VASP 6.6.1", "values": {"volume": 31.6, "a": 10.812}, "minus_measured": {"volume": -0.27, "a": -0.031}, "volume_above_measured_percent": -0.8}, {"method": "revPBE", "program": "our DFT code", "values": {"volume": 36.46, "a": 11.34}, "minus_measured": {"volume": 4.59, "a": 0.497}, "volume_above_measured_percent": 14.4, "vCPU_hours": 0.047, "longest_run": "Our DFT code, revPBE relaxation (10 atoms, 3×3×3 k-mesh, 5 steps): 12 s on 4 vCPUs (AMD EPYC)"}, {"method": "RPBE", "program": "our DFT code", "values": {"volume": 36.93, "a": 11.389}, "minus_measured": {"volume": 5.06, "a": 0.546}, "volume_above_measured_percent": 15.9, "vCPU_hours": 0.037, "longest_run": "Our DFT code, RPBE relaxation (10 atoms, 3×3×3 k-mesh, 6 steps): 8 s on 4 vCPUs (AMD EPYC)"}], "GGAs with dispersion forces": [{"method": "BEEF-vdW", "program": "VASP 6.6.1", "values": {"volume": 34.53, "a": 11.137}, "minus_measured": {"volume": 2.66, "a": 0.294}, "volume_above_measured_percent": 8.4}, {"method": "optB86b-vdW", "program": "VASP 6.6.1", "values": {"volume": 31.64, "a": 10.816}, "minus_measured": {"volume": -0.23, "a": -0.027}, "volume_above_measured_percent": -0.7}, {"method": "optB88-vdW", "program": "VASP 6.6.1", "values": {"volume": 31.75, "a": 10.829}, "minus_measured": {"volume": -0.12, "a": -0.014}, "volume_above_measured_percent": -0.4}, {"method": "PBE+D3", "program": "our DFT code", "values": {"volume": 32.12, "a": 10.872}, "minus_measured": {"volume": 0.25, "a": 0.029}, "volume_above_measured_percent": 0.8, "vCPU_hours": 0.03, "longest_run": "Our DFT code, PBE+D3 relaxation (10 atoms, 3×3×3 k-mesh, 3 steps): 9 s on 4 vCPUs (AMD EPYC)"}, {"method": "rev-vdW-DF2", "program": "VASP 6.6.1", "values": {"volume": 31.81, "a": 10.836}, "minus_measured": {"volume": -0.06, "a": -0.007}, "volume_above_measured_percent": -0.2}, {"method": "revPBE+D3", "program": "our DFT code", "values": {"volume": 32.89, "a": 10.958}, "minus_measured": {"volume": 1.02, "a": 0.115}, "volume_above_measured_percent": 3.2, "vCPU_hours": 0.032, "longest_run": "Our DFT code, revPBE+D3 single point (10 atoms, 3×3×3 k-mesh, spin-polarised): 7 s on 4 vCPUs (AMD EPYC)"}, {"method": "rVV10", "program": "VASP 6.6.1", "values": {"volume": 31.75, "a": 10.83}, "minus_measured": {"volume": -0.12, "a": -0.013}, "volume_above_measured_percent": -0.4}, {"method": "vdW-DF-cx", "program": "VASP 6.6.1", "values": {"volume": 32.02, "a": 10.859}, "minus_measured": {"volume": 0.15, "a": 0.016}, "volume_above_measured_percent": 0.5}, {"method": "vdW-DF2", "program": "VASP 6.6.1", "values": {"volume": 33.75, "a": 11.052}, "minus_measured": {"volume": 1.88, "a": 0.209}, "volume_above_measured_percent": 5.9}, {"method": "vdW-DF3-opt2", "program": "VASP 6.6.1", "values": {"volume": 31.31, "a": 10.779}, "minus_measured": {"volume": -0.56, "a": -0.064}, "volume_above_measured_percent": -1.8}], "meta-GGAs": [{"method": "LAK", "program": "VASP 6.6.1", "values": {"volume": 31.73, "a": 10.827}, "minus_measured": {"volume": -0.14, "a": -0.016}, "volume_above_measured_percent": -0.5}, {"method": "MS2", "program": "VASP 6.6.1", "values": {"volume": 32.15, "a": 10.875}, "minus_measured": {"volume": 0.28, "a": 0.032}, "volume_above_measured_percent": 0.9}, {"method": "revTPSS", "program": "VASP 6.6.1", "values": {"volume": 33.1, "a": 10.981}, "minus_measured": {"volume": 1.23, "a": 0.138}, "volume_above_measured_percent": 3.9}, {"method": "r²SCAN", "program": "our DFT code", "values": {"volume": 32.23, "a": 10.883}, "minus_measured": {"volume": 0.36, "a": 0.04}, "volume_above_measured_percent": 1.1, "vCPU_hours": 0.044, "longest_run": "Our DFT code, r²SCAN relaxation (10 atoms, 3×3×3 k-mesh, 4 steps): 12 s on 4 vCPUs (AMD EPYC)"}, {"method": "r²SCAN", "program": "VASP 6.6.1", "values": {"volume": 32.1, "a": 10.869}, "minus_measured": {"volume": 0.23, "a": 0.026}, "volume_above_measured_percent": 0.7}, {"method": "r²SCAN", "program": "ABINIT 10.8.3", "values": {"volume": 32.32, "a": 10.894}, "minus_measured": {"volume": 0.45, "a": 0.051}, "volume_above_measured_percent": 1.4}, {"method": "r²SCAN+D3", "program": "our DFT code", "values": {"volume": 31.45, "a": 10.795}, "minus_measured": {"volume": -0.42, "a": -0.048}, "volume_above_measured_percent": -1.3, "vCPU_hours": 0.038, "longest_run": "Our DFT code, r²SCAN+D3 single point (10 atoms, 3×3×3 k-mesh, spin-polarised): 9 s on 4 vCPUs (AMD EPYC)"}, {"method": "r²SCAN+D4", "program": "our DFT code", "values": {"volume": 31.75, "a": 10.829}, "minus_measured": {"volume": -0.12, "a": -0.014}, "volume_above_measured_percent": -0.4, "vCPU_hours": 0.031, "longest_run": "Our DFT code, r²SCAN+D4 relaxation (10 atoms, 3×3×3 k-mesh, 5 steps): 7 s on 4 vCPUs (AMD EPYC)"}, {"method": "r²SCAN+rVV10", "program": "our DFT code", "values": {"volume": 31.2, "a": 10.767}, "minus_measured": {"volume": -0.67, "a": -0.076}, "volume_above_measured_percent": -2.1, "vCPU_hours": 0.039, "longest_run": "Our DFT code, r²SCAN+rVV10 relaxation (10 atoms, 3×3×3 k-mesh, 5 steps): 9 s on 4 vCPUs (AMD EPYC)"}, {"method": "r²SCAN-L", "program": "VASP 6.6.1", "values": {"volume": 31.72, "a": 10.826}, "minus_measured": {"volume": -0.15, "a": -0.017}, "volume_above_measured_percent": -0.5}, {"method": "SCAN", "program": "VASP 6.6.1", "values": {"volume": 31.66, "a": 10.819}, "minus_measured": {"volume": -0.21, "a": -0.024}, "volume_above_measured_percent": -0.7}], "hybrid functionals": [{"method": "B3LYP", "program": "our DFT code", "values": {"volume": 34.47, "a": 11.131}, "minus_measured": {"volume": 2.6, "a": 0.288}, "volume_above_measured_percent": 8.2, "vCPU_hours": 0.18, "longest_run": "Our DFT code, B3LYP relaxation (10 atoms, 2×2×2 k-mesh, 5 steps): 17 s on 16 vCPUs (Intel Xeon)"}, {"method": "HSE06", "program": "our DFT code", "values": {"volume": 33.1, "a": 10.98}, "minus_measured": {"volume": 1.23, "a": 0.137}, "volume_above_measured_percent": 3.8, "vCPU_hours": 0.17, "longest_run": "Our DFT code, HSE06 relaxation (10 atoms, 2×2×2 k-mesh, 5 steps): 15 s on 16 vCPUs (Intel Xeon)"}, {"method": "HSE06", "program": "VASP 6.6.1", "values": {"volume": 33.12, "a": 10.982}, "minus_measured": {"volume": 1.25, "a": 0.139}, "volume_above_measured_percent": 3.9}, {"method": "HSE06+D3", "program": "our DFT code", "values": {"volume": 31.08, "a": 10.753}, "minus_measured": {"volume": -0.79, "a": -0.09}, "volume_above_measured_percent": -2.5, "vCPU_hours": 0.22, "longest_run": "Our DFT code, HSE06 single point with band energies (10 atoms, 16 k-points, bands at 2 k-points): 22 s on 16 vCPUs (AMD EPYC)"}, {"method": "HSEsol", "program": "our DFT code", "values": {"volume": 31.6, "a": 10.812}, "minus_measured": {"volume": -0.27, "a": -0.031}, "volume_above_measured_percent": -0.8, "vCPU_hours": 0.31, "longest_run": "Our DFT code, HSEsol relaxation (10 atoms, 2×2×2 k-mesh, 5 steps): 35 s on 16 vCPUs (AMD EPYC)"}, {"method": "PBE0", "program": "our DFT code", "values": {"volume": 33.04, "a": 10.974}, "minus_measured": {"volume": 1.17, "a": 0.131}, "volume_above_measured_percent": 3.7, "vCPU_hours": 0.18, "longest_run": "Our DFT code, PBE0 relaxation (10 atoms, 2×2×2 k-mesh, 5 steps): 17 s on 16 vCPUs (AMD EPYC)"}, {"method": "r²SCAN0", "program": "our DFT code", "values": {"volume": 32.03, "a": 10.861}, "minus_measured": {"volume": 0.16, "a": 0.018}, "volume_above_measured_percent": 0.5, "vCPU_hours": 0.17, "longest_run": "Our DFT code, r²SCAN0 relaxation (10 atoms, 2×2×2 k-mesh, 4 steps): 14 s on 16 vCPUs (Intel Xeon)"}, {"method": "r²SCANh", "program": "our DFT code", "values": {"volume": 32.15, "a": 10.875}, "minus_measured": {"volume": 0.28, "a": 0.032}, "volume_above_measured_percent": 0.9, "vCPU_hours": 0.16, "longest_run": "Our DFT code, r²SCANh relaxation (10 atoms, 2×2×2 k-mesh, 3 steps): 13 s on 16 vCPUs (Intel Xeon)"}]}, "without_a_value": [{"methods": ["OFR2 in VASP"], "why": "Our set-up doesn't run it."}]}